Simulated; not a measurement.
{"formula": "RbAg2SbS4", "space_group": "P3_221", "property": "cell", "units": {"volume": "Å³ per atom", "a": "Å", "c": "Å"}, "notes": ["The measured volume is a single paper's, mostly at room temperature, and other papers' can differ from it by 1 or 2%.", "A calculated cell leaves out zero-point and thermal expansion, unless its method names them.", "The starting structure is a measured one from the Crystallography Open Database, with 24 atoms in the primitive cell.", "A method without structure_from relaxed the crystal itself. Its time sums all of its runs on this crystal, with any search of magnetic orders. A method with structure_from starts from that ground state, whose runs its time leaves out, and so does one with relaxed_again_from, which then relaxes the crystal by its own method. Runs on elements and free atoms, which many crystals share, are mostly left out too. Machines differ, so like runs' times can differ severalfold. K-points are counted before symmetry."], "caution": "Some of these results are doubtful; see the notes after them.", "measured": [{"quantity": "volume", "value": 26.49, "conditions": "at an unlisted temperature", "source": "Schimek et al., Journal of Solid State Chemistry, 1996; COD 1509707"}, {"quantity": "a", "value": 6.63, "conditions": "at an unlisted temperature", "source": "Schimek et al., Journal of Solid State Chemistry, 1996; COD 1509707"}, {"quantity": "c", "value": 16.7, "conditions": "at an unlisted temperature", "source": "Schimek et al., Journal of Solid State Chemistry, 1996; COD 1509707"}], "calculated": {"the local density approximation": [{"method": "LDA", "program": "our DFT code", "values": {"volume": 24.86, "a": 6.504, "c": 16.289}, "minus_measured": {"volume": -1.63, "a": -0.126, "c": -0.411}, "volume_above_measured_percent": -6.1, "vCPU_hours": 0.54, "longest_run": "Our DFT code, LDA single point with band energies (24 atoms, 50 k-points, bands at 51 k-points): 52 s on 16 vCPUs (Intel Xeon)"}], "GGAs": [{"method": "AM05", "program": "VASP 6.6.1", "values": {"volume": 26.46, "a": 6.635, "c": 16.653}, "minus_measured": {"volume": -0.03, "a": 0.005, "c": -0.047}, "volume_above_measured_percent": -0.1}, {"method": "BLYP", "program": "our DFT code", "caution": "Some of these results are doubtful; see the notes after them.", "values": {"volume": 31.99, "a": 6.885, "c": 18.699}, "minus_measured": {"volume": 5.5, "a": 0.255, "c": 1.999}, "volume_above_measured_percent": 20.8, "vCPU_hours": 1.0, "longest_run": "Our DFT code, BLYP single point (24 atoms, 72 k-points): 50 s on 4 vCPUs (AMD EPYC)"}, {"method": "PBE", "program": "VASP 6.6.1", "values": {"volume": 27.73, "a": 6.735, "c": 16.94}, "minus_measured": {"volume": 1.24, "a": 0.105, "c": 0.24}, "volume_above_measured_percent": 4.7}, {"method": "PBE", "program": "our DFT code", "values": {"volume": 27.72, "a": 6.735, "c": 16.933}, "minus_measured": {"volume": 1.23, "a": 0.105, "c": 0.233}, "volume_above_measured_percent": 4.6, "vCPU_hours": 0.48, "longest_run": "Our DFT code, PBE single point (24 atoms, 36 k-points, spin-polarised): 46 s on 4 vCPUs (AMD EPYC)"}, {"method": "PBEsol", "program": "our DFT code", "values": {"volume": 25.92, "a": 6.592, "c": 16.53}, "minus_measured": {"volume": -0.57, "a": -0.038, "c": -0.17}, "volume_above_measured_percent": -2.1, "vCPU_hours": 0.56, "longest_run": "Our DFT code, PBEsol single point with band energies (24 atoms, 50 k-points, bands at 13 k-points): 44 s on 4 vCPUs (AMD EPYC)"}, {"method": "PBEsol", "program": "VASP 6.6.1", "values": {"volume": 25.97, "a": 6.595, "c": 16.548}, "minus_measured": {"volume": -0.52, "a": -0.035, "c": -0.152}, "volume_above_measured_percent": -1.9}, {"method": "revPBE", "program": "our DFT code", "caution": "Some of these results are doubtful; see the notes after them.", "values": {"volume": 32.4}, "minus_measured": {"volume": 5.91}, "volume_above_measured_percent": 22.3, "vCPU_hours": 0.69, "longest_run": "Our DFT code, revPBE single point (24 atoms, 72 k-points): 44 s on 4 vCPUs (AMD EPYC)"}, {"method": "RPBE", "program": "our DFT code", "caution": "Some of these results are doubtful; see the notes after them.", "values": {"volume": 33.02}, "minus_measured": {"volume": 6.53}, "volume_above_measured_percent": 24.7, "vCPU_hours": 0.46, "longest_run": "Our DFT code, RPBE relaxation (24 atoms, 9 k-points, 11 steps): 45 s on 4 vCPUs (AMD EPYC)"}], "GGAs with dispersion forces": [{"method": "BEEF-vdW", "program": "VASP 6.6.1", "caution": "Some of these results are doubtful; see the notes after them.", "values": {"volume": 29.3, "a": 6.799, "c": 17.565}, "minus_measured": {"volume": 2.81, "a": 0.169, "c": 0.865}, "volume_above_measured_percent": 10.6}, {"method": "optB86b-vdW", "program": "VASP 6.6.1", "values": {"volume": 26.41, "a": 6.628, "c": 16.659}, "minus_measured": {"volume": -0.08, "a": -0.002, "c": -0.041}, "volume_above_measured_percent": -0.3}, {"method": "optB88-vdW", "program": "VASP 6.6.1", "values": {"volume": 26.92, "a": 6.671, "c": 16.765}, "minus_measured": {"volume": 0.43, "a": 0.041, "c": 0.065}, "volume_above_measured_percent": 1.6}, {"method": "PBE+D3", "program": "our DFT code", "values": {"volume": 26.18, "a": 6.609, "c": 16.611}, "minus_measured": {"volume": -0.31, "a": -0.021, "c": -0.089}, "volume_above_measured_percent": -1.1, "vCPU_hours": 0.6, "longest_run": "Our DFT code, PBE+D3 single point (24 atoms, 36 k-points, spin-polarised): 46 s on 4 vCPUs (AMD EPYC)"}, {"method": "rev-vdW-DF2", "program": "VASP 6.6.1", "values": {"volume": 26.59, "a": 6.641, "c": 16.706}, "minus_measured": {"volume": 0.1, "a": 0.011, "c": 0.006}, "volume_above_measured_percent": 0.4}, {"method": "revPBE+D3", "program": "our DFT code", "values": {"volume": 25.76, "a": 6.579, "c": 16.497}, "minus_measured": {"volume": -0.73, "a": -0.051, "c": -0.203}, "volume_above_measured_percent": -2.7, "vCPU_hours": 0.61, "longest_run": "Our DFT code, revPBE+D3 single point (24 atoms, 72 k-points): 39 s on 4 vCPUs (AMD EPYC)"}, {"method": "rVV10", "program": "VASP 6.6.1", "values": {"volume": 27.24, "a": 6.706, "c": 16.791}, "minus_measured": {"volume": 0.75, "a": 0.076, "c": 0.091}, "volume_above_measured_percent": 2.8}, {"method": "vdW-DF-cx", "program": "VASP 6.6.1", "values": {"volume": 26.06, "a": 6.598, "c": 16.588}, "minus_measured": {"volume": -0.43, "a": -0.032, "c": -0.112}, "volume_above_measured_percent": -1.6}, {"method": "vdW-DF2", "program": "VASP 6.6.1", "values": {"volume": 29.74, "a": 6.891, "c": 17.356}, "minus_measured": {"volume": 3.25, "a": 0.261, "c": 0.656}, "volume_above_measured_percent": 12.3}, {"method": "vdW-DF3-opt2", "program": "VASP 6.6.1", "values": {"volume": 26.37, "a": 6.629, "c": 16.631}, "minus_measured": {"volume": -0.12, "a": -0.001, "c": -0.069}, "volume_above_measured_percent": -0.4}], "meta-GGAs": [{"method": "LAK", "program": "VASP 6.6.1", "values": {"volume": 28.26, "a": 6.79, "c": 16.986}, "minus_measured": {"volume": 1.77, "a": 0.16, "c": 0.286}, "volume_above_measured_percent": 6.7}, {"method": "MS2", "program": "VASP 6.6.1", "values": {"volume": 26.77, "a": 6.656, "c": 16.75}, "minus_measured": {"volume": 0.28, "a": 0.026, "c": 0.05}, "volume_above_measured_percent": 1.1, "notes_on_the_results": {"notes": ["With the PAW file Sb_sv_GW, MS2's forces can be rough on this run's grid, so the atoms' positions and the cell may be slightly off, and with them the gap and its edges' k-points."]}}, {"method": "r²SCAN", "program": "our DFT code", "values": {"volume": 26.89, "a": 6.668, "c": 16.762}, "minus_measured": {"volume": 0.4, "a": 0.038, "c": 0.062}, "volume_above_measured_percent": 1.5, "vCPU_hours": 0.28, "longest_run": "Our DFT code, r²SCAN single point (24 atoms, 72 k-points): 25 s on 4 vCPUs (AMD EPYC)"}, {"method": "r²SCAN", "program": "VASP 6.6.1", "values": {"volume": 26.88, "a": 6.667, "c": 16.76}, "minus_measured": {"volume": 0.39, "a": 0.037, "c": 0.06}, "volume_above_measured_percent": 1.5}, {"method": "r²SCAN", "program": "ABINIT 10.8.3", "values": {"volume": 26.93, "a": 6.672, "c": 16.77}, "minus_measured": {"volume": 0.44, "a": 0.042, "c": 0.07}, "volume_above_measured_percent": 1.7}, {"method": "r²SCAN+D3", "program": "our DFT code", "values": {"volume": 26.25, "a": 6.617, "c": 16.616}, "minus_measured": {"volume": -0.24, "a": -0.013, "c": -0.084}, "volume_above_measured_percent": -0.9, "vCPU_hours": 0.7, "longest_run": "Our DFT code, r²SCAN+D3 single point (24 atoms, 72 k-points): 46 s on 4 vCPUs (AMD EPYC)"}, {"method": "r²SCAN+D4", "program": "our DFT code", "values": {"volume": 26.44, "a": 6.632, "c": 16.66}, "minus_measured": {"volume": -0.05, "a": 0.002, "c": -0.04}, "volume_above_measured_percent": -0.2, "vCPU_hours": 0.54, "longest_run": "Our DFT code, r²SCAN+D4 single point (24 atoms, 72 k-points): 48 s on 4 vCPUs (AMD EPYC)"}, {"method": "r²SCAN+rVV10", "program": "our DFT code", "values": {"volume": 26.25, "a": 6.617, "c": 16.616}, "minus_measured": {"volume": -0.24, "a": -0.013, "c": -0.084}, "volume_above_measured_percent": -0.9, "vCPU_hours": 0.73, "longest_run": "Our DFT code, r²SCAN+rVV10 single point with band energies (24 atoms, 36 k-points, bands at 33 k-points): 30 s on 16 vCPUs (AMD EPYC)"}], "hybrid functionals": [{"method": "B3LYP", "program": "our DFT code", "values": {"volume": 29.05, "a": 6.84, "c": 17.208}, "minus_measured": {"volume": 2.56, "a": 0.21, "c": 0.508}, "volume_above_measured_percent": 9.7, "vCPU_hours": 1.5, "longest_run": "Our DFT code, B3LYP relaxation (24 atoms, 9 k-points, 5 steps): 1.7 min on 16 vCPUs (Intel Xeon)"}, {"method": "HSE06", "program": "our DFT code", "values": {"volume": 27.38, "a": 6.708, "c": 16.863}, "minus_measured": {"volume": 0.89, "a": 0.078, "c": 0.163}, "volume_above_measured_percent": 3.4, "vCPU_hours": 1.6, "longest_run": "Our DFT code, HSE06 single point with band energies (24 atoms, 36 k-points, bands at 1 k-point): 96 s on 32 vCPUs (AMD EPYC)"}, {"method": "HSE06", "program": "VASP 6.6.1", "values": {"volume": 27.38, "a": 6.698, "c": 16.912}, "minus_measured": {"volume": 0.89, "a": 0.068, "c": 0.212}, "volume_above_measured_percent": 3.4}, {"method": "HSE06+D3", "program": "our DFT code", "values": {"volume": 25.58, "a": 6.567, "c": 16.44}, "minus_measured": {"volume": -0.91, "a": -0.063, "c": -0.26}, "volume_above_measured_percent": -3.4, "vCPU_hours": 1.4, "longest_run": "Our DFT code, HSE06+D3 relaxation (24 atoms, 9 k-points, 5 steps): 64 s on 16 vCPUs (AMD EPYC)"}, {"method": "HSEsol", "program": "our DFT code", "values": {"volume": 26.06, "a": 6.605, "c": 16.555}, "minus_measured": {"volume": -0.43, "a": -0.025, "c": -0.145}, "volume_above_measured_percent": -1.6, "vCPU_hours": 4.3, "longest_run": "Our DFT code, HSEsol relaxation (24 atoms, 9 k-points, 6 steps): 11 min on 16 vCPUs (Intel Xeon)"}, {"method": "PBE0", "program": "our DFT code", "values": {"volume": 27.31, "a": 6.703, "c": 16.847}, "minus_measured": {"volume": 0.82, "a": 0.073, "c": 0.147}, "volume_above_measured_percent": 3.1, "vCPU_hours": 1.6, "longest_run": "Our DFT code, PBE0 single point with band energies (24 atoms, 36 k-points, bands at 1 k-point): 1.9 min on 32 vCPUs (Intel Xeon)"}, {"method": "r²SCAN0", "program": "our DFT code", "values": {"volume": 26.89, "a": 6.67, "c": 16.748}, "minus_measured": {"volume": 0.4, "a": 0.04, "c": 0.048}, "volume_above_measured_percent": 1.5, "vCPU_hours": 1.2, "longest_run": "Our DFT code, r²SCAN0 single point with band energies (24 atoms, 36 k-points, bands at 2 k-points): 66 s on 32 vCPUs (AMD EPYC)"}, {"method": "r²SCANh", "program": "our DFT code", "values": {"volume": 26.89, "a": 6.669, "c": 16.754}, "minus_measured": {"volume": 0.4, "a": 0.039, "c": 0.054}, "volume_above_measured_percent": 1.5, "vCPU_hours": 1.6, "longest_run": "Our DFT code, r²SCANh single point with band energies (24 atoms, 36 k-points, bands at 2 k-points): 96 s on 32 vCPUs (AMD EPYC)"}]}, "without_a_value": [{"methods": ["SCAN in VASP"], "why": "Our set-up doesn't run it."}, {"methods": ["r²SCAN-L in VASP"], "why": "Our set-up doesn't run it."}, {"methods": ["OFR2 in VASP"], "why": "Our set-up doesn't run it."}], "notes_on_the_results": {"notes_on_several_methods": [{"methods": ["BLYP", "revPBE", "RPBE", "BEEF-vdW"], "note": "Its relaxation moved far from the starting structure, so its bonding may differ from the real crystal's."}]}}